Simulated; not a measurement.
{"formula": "SiI4", "space_group": "Pa-3", "property": "cell", "units": {"volume": "Å³ per atom", "a": "Å"}, "notes": ["The measured volume is a single paper's, mostly at room temperature, and other papers' can differ from it by 1 or 2%.", "A calculated cell leaves out zero-point and thermal expansion, unless its method names them.", "The starting structure is a measured one from the Crystallography Open Database, with 40 atoms in the primitive cell.", "A method without structure_from relaxed the crystal itself. Its time sums all of its runs on this crystal, with any search of magnetic orders. A method with structure_from starts from that ground state, whose runs its time leaves out, and so does one with relaxed_again_from, which then relaxes the crystal by its own method. Runs on elements and free atoms, which many crystals share, are mostly left out too. Machines differ, so like runs' times can differ severalfold. K-points are counted before symmetry."], "caution": "Some of these results are doubtful; see the notes after them.", "measured": [{"quantity": "volume", "value": 42.98, "conditions": "at an unlisted temperature", "source": "Monatshefte für Chemie 131, 813, 2000; COD 1525681"}, {"quantity": "a", "value": 11.98, "conditions": "at an unlisted temperature", "source": "Monatshefte für Chemie 131, 813, 2000; COD 1525681"}], "calculated": {"learned potentials": [{"method": "MACE-MPA-0 (a learned potential that was trained on PBE), at its own relaxed structure and not DFT's", "program": "UPET 0.3.1; MACE 0.3.16; ASE 3.30", "calculation": "a look by learned potentials", "notes": ["If its parts are held together only weakly, the volume can be far off, since the energy then changes little with the gaps between them and no potential has dispersion."], "values": {"volume": 54.64}, "minus_measured": {"volume": 11.66}, "vCPU_hours": 0.32, "longest_run": "The learned potentials MACE-MPA-0, PET-MAD, PET-OMat and PET-OMATPES, relaxation in each (40 atoms): 38 s on 4 vCPUs (Intel Xeon)", "time_is_shared_with": ["PET-MAD", "PET-OMat"]}, {"method": "PET-MAD (a learned potential that was trained on r²SCAN), at its own relaxed structure and not DFT's", "program": "UPET 0.3.1; MACE 0.3.16; ASE 3.30", "calculation": "a look by learned potentials", "notes": ["If its parts are held together only weakly, the volume can be far off, since the energy then changes little with the gaps between them and no potential has dispersion."], "values": {"volume": 44.82}, "minus_measured": {"volume": 1.84}, "vCPU_hours": 0.32, "longest_run": "The learned potentials MACE-MPA-0, PET-MAD, PET-OMat and PET-OMATPES, relaxation in each (40 atoms): 38 s on 4 vCPUs (Intel Xeon)", "time_is_shared_with": ["PET-OMat", "MACE-MPA-0"]}, {"method": "PET-OMat (a learned potential that was trained on PBE), at its own relaxed structure and not DFT's", "program": "UPET 0.3.1; MACE 0.3.16; ASE 3.30", "calculation": "a look by learned potentials", "notes": ["If its parts are held together only weakly, the volume can be far off, since the energy then changes little with the gaps between them and no potential has dispersion."], "values": {"volume": 56.9}, "minus_measured": {"volume": 13.92}, "vCPU_hours": 0.32, "longest_run": "The learned potentials MACE-MPA-0, PET-MAD, PET-OMat and PET-OMATPES, relaxation in each (40 atoms): 38 s on 4 vCPUs (Intel Xeon)", "time_is_shared_with": ["PET-MAD", "MACE-MPA-0"]}], "the local density approximation": [{"method": "LDA", "program": "our DFT code", "values": {"volume": 37.55, "a": 11.453}, "minus_measured": {"volume": -5.43, "a": -0.527}, "volume_above_measured_percent": -12.6, "vCPU_hours": 0.42, "longest_run": "Our DFT code, LDA single point (40 atoms, 2×2×2 k-mesh, spin-polarised): 82 s on 4 vCPUs (AMD EPYC)"}], "GGAs": [{"method": "BLYP", "program": "our DFT code", "caution": "Some of these results are doubtful; see the notes after them.", "values": {"volume": 269.8}, "minus_measured": {"volume": 226.82}, "volume_above_measured_percent": 527.7, "vCPU_hours": 3.4, "longest_run": "Our DFT code, BLYP relaxation (40 atoms, 2×2×2 k-mesh, 25 steps): 9.7 min on 16 vCPUs (Intel Xeon)"}, {"method": "PBE", "program": "VASP 6.6.1", "caution": "Some of these results are doubtful; see the notes after them.", "values": {"volume": 56.68, "a": 13.137}, "minus_measured": {"volume": 13.7, "a": 1.157}, "volume_above_measured_percent": 31.9}, {"method": "PBE", "program": "our DFT code", "caution": "Some of these results are doubtful; see the notes after them.", "values": {"volume": 56.46, "a": 13.12}, "minus_measured": {"volume": 13.48, "a": 1.14}, "volume_above_measured_percent": 31.3, "vCPU_hours": 0.44, "longest_run": "Our DFT code, PBE single point (40 atoms, 2×2×2 k-mesh, spin-polarised): 85 s on 4 vCPUs (AMD EPYC)"}, {"method": "PBEsol", "program": "our DFT code", "values": {"volume": 42.33, "a": 11.919}, "minus_measured": {"volume": -0.65, "a": -0.061}, "volume_above_measured_percent": -1.5, "vCPU_hours": 0.39, "longest_run": "Our DFT code, PBEsol single point (40 atoms, 2×2×2 k-mesh, spin-polarised): 87 s on 4 vCPUs (AMD EPYC)"}, {"method": "PBEsol", "program": "VASP 6.6.1", "values": {"volume": 42.42, "a": 11.927}, "minus_measured": {"volume": -0.56, "a": -0.053}, "volume_above_measured_percent": -1.3}, {"method": "revPBE", "program": "our DFT code", "caution": "Some of these results are doubtful; see the notes after them.", "values": {"volume": 95.9, "a": 15.654}, "minus_measured": {"volume": 52.92, "a": 3.674}, "volume_above_measured_percent": 123.1, "vCPU_hours": 1.1, "longest_run": "Our DFT code, revPBE relaxation (40 atoms, 2×2×2 k-mesh, 23 steps): 2.4 min on 16 vCPUs (AMD EPYC)"}, {"method": "RPBE", "program": "our DFT code", "caution": "Some of these results are doubtful; see the notes after them.", "values": {"volume": 77.29, "a": 14.568}, "minus_measured": {"volume": 34.31, "a": 2.588}, "volume_above_measured_percent": 79.8, "vCPU_hours": 0.8, "longest_run": "Our DFT code, RPBE single point (40 atoms, 2×2×2 k-mesh, spin-polarised): 87 s on 4 vCPUs (AMD EPYC)"}], "GGAs with dispersion forces": [{"method": "BEEF-vdW", "program": "VASP 6.6.1", "values": {"volume": 51.7, "a": 12.741}, "minus_measured": {"volume": 8.72, "a": 0.761}, "volume_above_measured_percent": 20.3}, {"method": "optB86b-vdW", "program": "VASP 6.6.1", "values": {"volume": 41.08, "a": 11.8}, "minus_measured": {"volume": -1.9, "a": -0.18}, "volume_above_measured_percent": -4.4}, {"method": "optB88-vdW", "program": "VASP 6.6.1", "values": {"volume": 41.74, "a": 11.864}, "minus_measured": {"volume": -1.24, "a": -0.116}, "volume_above_measured_percent": -2.9}, {"method": "PBE+D3", "program": "our DFT code", "values": {"volume": 40.96, "a": 11.789}, "minus_measured": {"volume": -2.02, "a": -0.191}, "volume_above_measured_percent": -4.7, "vCPU_hours": 0.33, "longest_run": "Our DFT code, PBE+D3 single point (40 atoms, 2×2×2 k-mesh, spin-polarised): 84 s on 4 vCPUs (AMD EPYC)"}, {"method": "rev-vdW-DF2", "program": "VASP 6.6.1", "values": {"volume": 41.25, "a": 11.817}, "minus_measured": {"volume": -1.73, "a": -0.163}, "volume_above_measured_percent": -4.0}, {"method": "revPBE+D3", "program": "our DFT code", "values": {"volume": 39.63, "a": 11.66}, "minus_measured": {"volume": -3.35, "a": -0.32}, "volume_above_measured_percent": -7.8, "vCPU_hours": 0.37, "longest_run": "Our DFT code, revPBE+D3 single point (40 atoms, 2×2×2 k-mesh, spin-polarised): 89 s on 4 vCPUs (AMD EPYC)"}, {"method": "rVV10", "program": "VASP 6.6.1", "values": {"volume": 41.09, "a": 11.801}, "minus_measured": {"volume": -1.89, "a": -0.179}, "volume_above_measured_percent": -4.4}, {"method": "vdW-DF-cx", "program": "VASP 6.6.1", "values": {"volume": 40.68, "a": 11.762}, "minus_measured": {"volume": -2.3, "a": -0.218}, "volume_above_measured_percent": -5.4}, {"method": "vdW-DF2", "program": "VASP 6.6.1", "values": {"volume": 46.58, "a": 12.305}, "minus_measured": {"volume": 3.6, "a": 0.325}, "volume_above_measured_percent": 8.4}, {"method": "vdW-DF3-opt2", "program": "VASP 6.6.1", "values": {"volume": 40.26, "a": 11.722}, "minus_measured": {"volume": -2.72, "a": -0.258}, "volume_above_measured_percent": -6.3}], "meta-GGAs": [{"method": "LAK", "program": "VASP 6.6.1", "values": {"volume": 44.54, "a": 12.123}, "minus_measured": {"volume": 1.56, "a": 0.143}, "volume_above_measured_percent": 3.6}, {"method": "MS2", "program": "VASP 6.6.1", "values": {"volume": 48.95, "a": 12.511}, "minus_measured": {"volume": 5.97, "a": 0.531}, "volume_above_measured_percent": 13.9}, {"method": "revTPSS", "program": "VASP 6.6.1", "caution": "Some of these results are doubtful; see the notes after them.", "values": {"volume": 70.59, "a": 14.134}, "minus_measured": {"volume": 27.61, "a": 2.154}, "volume_above_measured_percent": 64.2}, {"method": "r²SCAN", "program": "our DFT code", "values": {"volume": 46.59, "a": 12.306}, "minus_measured": {"volume": 3.61, "a": 0.326}, "volume_above_measured_percent": 8.4, "vCPU_hours": 0.59, "longest_run": "Our DFT code, r²SCAN relaxation (40 atoms, 2×2×2 k-mesh, 6 steps): 2.1 min on 4 vCPUs (Intel Xeon 6975P-C)"}, {"method": "r²SCAN", "program": "VASP 6.6.1", "values": {"volume": 46.58, "a": 12.305}, "minus_measured": {"volume": 3.6, "a": 0.325}, "volume_above_measured_percent": 8.4}, {"method": "r²SCAN", "program": "ABINIT 10.8.3", "values": {"volume": 46.42, "a": 12.291}, "minus_measured": {"volume": 3.44, "a": 0.311}, "volume_above_measured_percent": 8.0}, {"method": "r²SCAN+D3", "program": "our DFT code", "values": {"volume": 42.68, "a": 11.952}, "minus_measured": {"volume": -0.3, "a": -0.028}, "volume_above_measured_percent": -0.7, "vCPU_hours": 0.39, "longest_run": "Our DFT code, r²SCAN+D3 relaxation (40 atoms, 2×2×2 k-mesh, 6 steps): 26 s on 16 vCPUs (AMD EPYC)"}, {"method": "r²SCAN+D4", "program": "our DFT code", "values": {"volume": 43.38, "a": 12.016}, "minus_measured": {"volume": 0.4, "a": 0.036}, "volume_above_measured_percent": 0.9, "vCPU_hours": 0.57, "longest_run": "Our DFT code, r²SCAN+D4 single point with band energies (40 atoms, 2×2×2 k-mesh, bands at 6 k-points): 64 s on 16 vCPUs (AMD EPYC)"}, {"method": "r²SCAN+rVV10", "program": "our DFT code", "values": {"volume": 41.6, "a": 11.85}, "minus_measured": {"volume": -1.38, "a": -0.13}, "volume_above_measured_percent": -3.2, "vCPU_hours": 0.42, "longest_run": "Our DFT code, r²SCAN+rVV10 relaxation (40 atoms, 2×2×2 k-mesh, 6 steps): 23 s on 16 vCPUs (AMD EPYC)"}, {"method": "r²SCAN-L", "program": "VASP 6.6.1", "values": {"volume": 45.79, "a": 12.235}, "minus_measured": {"volume": 2.81, "a": 0.255}, "volume_above_measured_percent": 6.5}, {"method": "SCAN", "program": "VASP 6.6.1", "values": {"volume": 45.1, "a": 12.174}, "minus_measured": {"volume": 2.12, "a": 0.194}, "volume_above_measured_percent": 4.9}], "hybrid functionals": [{"method": "B3LYP", "program": "our DFT code", "caution": "Some of these results are doubtful; see the notes after them.", "values": {"volume": 200.04}, "minus_measured": {"volume": 157.06}, "volume_above_measured_percent": 365.4, "vCPU_hours": 28, "longest_run": "Our DFT code, B3LYP relaxation (40 atoms, 4 k-points, 17 steps): 45 min on 32 vCPUs (Intel Xeon)"}, {"method": "HSE06", "program": "our DFT code", "caution": "Some of these results are doubtful; see the notes after them.", "values": {"volume": 54.51, "a": 12.967}, "minus_measured": {"volume": 11.53, "a": 0.987}, "volume_above_measured_percent": 26.8, "vCPU_hours": 2.8, "longest_run": "Our DFT code, HSE06 relaxation (40 atoms, 4 k-points, 7 steps): 2.5 min on 32 vCPUs (AMD EPYC)"}, {"method": "HSE06", "program": "VASP 6.6.1", "caution": "Some of these results are doubtful; see the notes after them.", "values": {"volume": 56.46, "a": 13.12}, "minus_measured": {"volume": 13.48, "a": 1.14}, "volume_above_measured_percent": 31.4}, {"method": "HSE06+D3", "program": "our DFT code", "values": {"volume": 39.38, "a": 11.635}, "minus_measured": {"volume": -3.6, "a": -0.345}, "volume_above_measured_percent": -8.4, "vCPU_hours": 2.2, "longest_run": "Our DFT code, HSE06+D3 relaxation (40 atoms, 4 k-points, 5 steps): 2.7 min on 32 vCPUs (Intel Xeon)"}, {"method": "HSEsol", "program": "our DFT code", "values": {"volume": 44.03, "a": 12.077}, "minus_measured": {"volume": 1.05, "a": 0.097}, "volume_above_measured_percent": 2.4, "vCPU_hours": 14, "longest_run": "Our DFT code, HSEsol relaxation (40 atoms, 4 k-points, 5 steps): 23 min on 32 vCPUs (AMD EPYC)"}, {"method": "PBE0", "program": "our DFT code", "caution": "Some of these results are doubtful; see the notes after them.", "values": {"volume": 54.65, "a": 12.978}, "minus_measured": {"volume": 11.67, "a": 0.998}, "volume_above_measured_percent": 27.1, "vCPU_hours": 1.9, "longest_run": "Our DFT code, r²SCAN relaxation (40 atoms, 2×2×2 k-mesh, 6 steps): 2.1 min on 4 vCPUs (Intel Xeon 6975P-C)"}, {"method": "r²SCAN0", "program": "our DFT code", "values": {"volume": 46.51, "a": 12.299}, "minus_measured": {"volume": 3.53, "a": 0.319}, "volume_above_measured_percent": 8.2, "vCPU_hours": 2.3, "longest_run": "Our DFT code, r²SCAN0 relaxation (40 atoms, 4 k-points, 5 steps): 2.2 min on 32 vCPUs (AMD EPYC)"}, {"method": "r²SCANh", "program": "our DFT code", "values": {"volume": 46.66, "a": 12.313}, "minus_measured": {"volume": 3.68, "a": 0.333}, "volume_above_measured_percent": 8.6, "vCPU_hours": 2.5, "longest_run": "Our DFT code, r²SCANh relaxation (40 atoms, 4 k-points, 5 steps): 3.0 min on 32 vCPUs (Intel Xeon)"}]}, "without_a_value": [{"methods": ["AM05 in VASP"], "why": "It gave no result. It was stopped before it finished."}, {"methods": ["OFR2 in VASP"], "why": "It gave no result. The electrons did not reach self-consistency."}], "notes_on_the_results": {"notes_on_several_methods": [{"methods": ["BLYP", "revPBE", "RPBE", "revTPSS", "B3LYP"], "note": "Its relaxation moved far from the starting structure, so its bonding may differ from the real crystal's."}, {"methods": ["BLYP", "PBE", "revPBE", "RPBE", "revTPSS", "B3LYP", "HSE06", "PBE0"], "note": "Its layers, chains or molecules are all but unbound in this functional, so its volume probably depends on where the relaxation stopped."}]}}